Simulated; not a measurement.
{"formula": "As2O5", "space_group": "P2_12_12_1", "property": "cell", "units": {"volume": "Å³ per atom", "a": "Å", "b": "Å", "c": "Å"}, "notes": ["The measured volume is a single paper's, mostly at room temperature, and other papers' can differ from it by 1 or 2%.", "A calculated cell leaves out zero-point and thermal expansion, unless its method names them.", "The starting structure is a measured one from the Crystallography Open Database, with 28 atoms in the primitive cell.", "A method without structure_from relaxed the crystal itself. Its time sums all of its runs on this crystal, with any search of magnetic orders. A method with structure_from starts from that ground state, whose runs its time leaves out, and so does one with relaxed_again_from, which then relaxes the crystal by its own method. Runs on elements and free atoms, which many crystals share, are mostly left out too. Machines differ, so like runs' times can differ severalfold. K-points are counted before symmetry."], "measured": [{"quantity": "volume", "value": 12.07, "conditions": "at an unlisted temperature", "source": "Jansen, Angewandte Chemie, 1977; COD 9012846"}, {"quantity": "a", "value": 4.626, "conditions": "at an unlisted temperature", "source": "Jansen, Angewandte Chemie, 1977; COD 9012846"}, {"quantity": "b", "value": 8.45, "conditions": "at an unlisted temperature", "source": "Jansen, Angewandte Chemie, 1977; COD 9012846"}, {"quantity": "c", "value": 8.646, "conditions": "at an unlisted temperature", "source": "Jansen, Angewandte Chemie, 1977; COD 9012846"}], "calculated": {"learned potentials": [{"method": "MACE-MPA-0 (a learned potential that was trained on PBE), at its own relaxed structure and not DFT's", "program": "UPET 0.3.1; MACE 0.3.16; ASE 3.30", "calculation": "a look by learned potentials", "values": {"volume": 12.95}, "minus_measured": {"volume": 0.88}, "vCPU_hours": 0.47, "longest_run": "The learned potentials MACE-MPA-0, PET-MAD, PET-OMat and PET-OMATPES, relaxation in each (28 atoms): 65 s on 4 vCPUs (AMD EPYC)", "time_is_shared_with": ["PET-MAD", "PET-OMATPES", "PET-OMat"]}, {"method": "PET-MAD (a learned potential that was trained on r²SCAN), at its own relaxed structure and not DFT's", "program": "UPET 0.3.1; MACE 0.3.16; ASE 3.30", "calculation": "a look by learned potentials", "values": {"volume": 12.23}, "minus_measured": {"volume": 0.16}, "vCPU_hours": 0.47, "longest_run": "The learned potentials MACE-MPA-0, PET-MAD, PET-OMat and PET-OMATPES, relaxation in each (28 atoms): 65 s on 4 vCPUs (AMD EPYC)", "time_is_shared_with": ["PET-OMATPES", "PET-OMat", "MACE-MPA-0"]}, {"method": "PET-OMat (a learned potential that was trained on PBE), at its own relaxed structure and not DFT's", "program": "UPET 0.3.1; MACE 0.3.16; ASE 3.30", "calculation": "a look by learned potentials", "values": {"volume": 12.89}, "minus_measured": {"volume": 0.82}, "vCPU_hours": 0.47, "longest_run": "The learned potentials MACE-MPA-0, PET-MAD, PET-OMat and PET-OMATPES, relaxation in each (28 atoms): 65 s on 4 vCPUs (AMD EPYC)", "time_is_shared_with": ["PET-MAD", "PET-OMATPES", "MACE-MPA-0"]}, {"method": "PET-OMATPES (a learned potential that was trained on r²SCAN), at its own relaxed structure and not DFT's", "program": "UPET 0.3.1; MACE 0.3.16; ASE 3.30", "calculation": "a look by learned potentials", "values": {"volume": 12.28}, "minus_measured": {"volume": 0.21}, "vCPU_hours": 0.47, "longest_run": "The learned potentials MACE-MPA-0, PET-MAD, PET-OMat and PET-OMATPES, relaxation in each (28 atoms): 65 s on 4 vCPUs (AMD EPYC)", "time_is_shared_with": ["PET-MAD", "PET-OMat", "MACE-MPA-0"]}], "the local density approximation": [{"method": "LDA", "program": "our DFT code", "values": {"volume": 11.95, "a": 4.61, "b": 8.376, "c": 8.662}, "minus_measured": {"volume": -0.12, "a": -0.016, "b": -0.074, "c": 0.016}, "volume_above_measured_percent": -1.0, "vCPU_hours": 0.22, "longest_run": "Our DFT code, LDA single point (28 atoms, 45 k-points, spin-polarised): 50 s on 4 vCPUs (AMD EPYC)"}], "GGAs": [{"method": "AM05", "program": "VASP 6.6.1", "values": {"volume": 12.4}, "minus_measured": {"volume": 0.33}, "volume_above_measured_percent": 2.7}, {"method": "BLYP", "program": "our DFT code", "values": {"volume": 13.29}, "minus_measured": {"volume": 1.22}, "volume_above_measured_percent": 10.1, "vCPU_hours": 0.28, "longest_run": "Our DFT code, BLYP relaxation (28 atoms, 24 k-points, 7 steps): 59 s on 4 vCPUs (AMD EPYC)"}, {"method": "PBE", "program": "VASP 6.6.1", "values": {"volume": 12.8}, "minus_measured": {"volume": 0.73}, "volume_above_measured_percent": 6.0}, {"method": "PBE", "program": "our DFT code", "values": {"volume": 12.83}, "minus_measured": {"volume": 0.76}, "volume_above_measured_percent": 6.3, "vCPU_hours": 0.31, "longest_run": "Our DFT code, PBE relaxation (28 atoms, 24 k-points, 12 steps): 85 s on 4 vCPUs (AMD EPYC)"}, {"method": "PBEsol", "program": "our DFT code", "values": {"volume": 12.38}, "minus_measured": {"volume": 0.31}, "volume_above_measured_percent": 2.6, "vCPU_hours": 0.31, "longest_run": "Our DFT code, PBEsol relaxation (28 atoms, 24 k-points, 10 steps): 76 s on 4 vCPUs (AMD EPYC)"}, {"method": "PBEsol", "program": "VASP 6.6.1", "values": {"volume": 12.34, "a": 4.64, "b": 8.583, "c": 8.677}, "minus_measured": {"volume": 0.27, "a": 0.014, "b": 0.133, "c": 0.031}, "volume_above_measured_percent": 2.2}, {"method": "revPBE", "program": "our DFT code", "values": {"volume": 13.11}, "minus_measured": {"volume": 1.04}, "volume_above_measured_percent": 8.6, "vCPU_hours": 0.3, "longest_run": "Our DFT code, revPBE relaxation (28 atoms, 24 k-points, 8 steps): 62 s on 4 vCPUs (AMD EPYC)"}, {"method": "RPBE", "program": "our DFT code", "values": {"volume": 13.19}, "minus_measured": {"volume": 1.12}, "volume_above_measured_percent": 9.3, "vCPU_hours": 0.3, "longest_run": "Our DFT code, RPBE relaxation (28 atoms, 24 k-points, 7 steps): 60 s on 4 vCPUs (AMD EPYC)"}], "GGAs with dispersion forces": [{"method": "BEEF-vdW", "program": "VASP 6.6.1", "values": {"volume": 12.8, "a": 4.722, "b": 8.631, "c": 8.798}, "minus_measured": {"volume": 0.73, "a": 0.096, "b": 0.181, "c": 0.152}, "volume_above_measured_percent": 6.1}, {"method": "optB86b-vdW", "program": "VASP 6.6.1", "values": {"volume": 12.39, "a": 4.68, "b": 8.47, "c": 8.753}, "minus_measured": {"volume": 0.32, "a": 0.054, "b": 0.02, "c": 0.107}, "volume_above_measured_percent": 2.7}, {"method": "optB88-vdW", "program": "VASP 6.6.1", "values": {"volume": 12.55, "a": 4.701, "b": 8.507, "c": 8.786}, "minus_measured": {"volume": 0.48, "a": 0.075, "b": 0.057, "c": 0.14}, "volume_above_measured_percent": 4.0}, {"method": "PBE+D3", "program": "our DFT code", "values": {"volume": 12.51, "a": 4.684, "b": 8.541, "c": 8.753}, "minus_measured": {"volume": 0.44, "a": 0.058, "b": 0.091, "c": 0.107}, "volume_above_measured_percent": 3.6, "vCPU_hours": 0.33, "longest_run": "Our DFT code, PBE+D3 single point (28 atoms, 108 k-points): 59 s on 4 vCPUs (AMD EPYC)"}, {"method": "rev-vdW-DF2", "program": "VASP 6.6.1", "values": {"volume": 12.46, "a": 4.683, "b": 8.502, "c": 8.761}, "minus_measured": {"volume": 0.39, "a": 0.057, "b": 0.052, "c": 0.115}, "volume_above_measured_percent": 3.2}, {"method": "revPBE+D3", "program": "our DFT code", "values": {"volume": 12.46, "a": 4.693, "b": 8.472, "c": 8.773}, "minus_measured": {"volume": 0.39, "a": 0.067, "b": 0.022, "c": 0.127}, "volume_above_measured_percent": 3.2, "vCPU_hours": 0.44, "longest_run": "Our DFT code, revPBE+D3 single point with band energies (28 atoms, 24 k-points, bands at 53 k-points): 57 s on 16 vCPUs (Intel Xeon)"}, {"method": "rVV10", "program": "VASP 6.6.1", "values": {"volume": 12.83, "a": 4.739, "b": 8.561, "c": 8.853}, "minus_measured": {"volume": 0.76, "a": 0.113, "b": 0.111, "c": 0.207}, "volume_above_measured_percent": 6.3}, {"method": "vdW-DF-cx", "program": "VASP 6.6.1", "values": {"volume": 12.31, "a": 4.665, "b": 8.463, "c": 8.731}, "minus_measured": {"volume": 0.24, "a": 0.039, "b": 0.013, "c": 0.085}, "volume_above_measured_percent": 2.0}, {"method": "vdW-DF2", "program": "VASP 6.6.1", "values": {"volume": 13.52, "a": 4.815, "b": 8.742, "c": 8.99}, "minus_measured": {"volume": 1.45, "a": 0.189, "b": 0.292, "c": 0.344}, "volume_above_measured_percent": 12.0}, {"method": "vdW-DF3-opt2", "program": "VASP 6.6.1", "values": {"volume": 12.4, "a": 4.678, "b": 8.476, "c": 8.755}, "minus_measured": {"volume": 0.33, "a": 0.052, "b": 0.026, "c": 0.109}, "volume_above_measured_percent": 2.7}], "meta-GGAs": [{"method": "LAK", "program": "VASP 6.6.1", "values": {"volume": 12.36, "a": 4.663, "b": 8.483, "c": 8.75}, "minus_measured": {"volume": 0.29, "a": 0.037, "b": 0.033, "c": 0.104}, "volume_above_measured_percent": 2.4}, {"method": "MS2", "program": "VASP 6.6.1", "values": {"volume": 12.08, "a": 4.61, "b": 8.524, "c": 8.606}, "minus_measured": {"volume": 0.01, "a": -0.016, "b": 0.074, "c": -0.04}, "volume_above_measured_percent": 0.1}, {"method": "revTPSS", "program": "VASP 6.6.1", "values": {"volume": 12.48, "a": 4.658, "b": 8.587, "c": 8.737}, "minus_measured": {"volume": 0.41, "a": 0.032, "b": 0.137, "c": 0.091}, "volume_above_measured_percent": 3.4}, {"method": "r²SCAN", "program": "our DFT code", "values": {"volume": 12.24, "a": 4.643, "b": 8.49, "c": 8.692}, "minus_measured": {"volume": 0.17, "a": 0.017, "b": 0.04, "c": 0.046}, "volume_above_measured_percent": 1.4, "vCPU_hours": 0.29, "longest_run": "Our DFT code, r²SCAN single point with band energies (28 atoms, 45 k-points, bands at 4 k-points): 22 s on 4 vCPUs (AMD EPYC)"}, {"method": "r²SCAN", "program": "VASP 6.6.1", "values": {"volume": 12.26, "a": 4.65, "b": 8.471, "c": 8.716}, "minus_measured": {"volume": 0.19, "a": 0.024, "b": 0.021, "c": 0.07}, "volume_above_measured_percent": 1.6}, {"method": "r²SCAN+D3", "program": "our DFT code", "values": {"volume": 12.1, "a": 4.637, "b": 8.417, "c": 8.679}, "minus_measured": {"volume": 0.03, "a": 0.011, "b": -0.033, "c": 0.033}, "volume_above_measured_percent": 0.2, "vCPU_hours": 0.31, "longest_run": "Our DFT code, r²SCAN+D3 single point with band energies (28 atoms, 45 k-points, bands at 12 k-points): 38 s on 4 vCPUs (AMD EPYC)"}, {"method": "r²SCAN+D4", "program": "our DFT code", "values": {"volume": 12.1, "a": 4.636, "b": 8.417, "c": 8.678}, "minus_measured": {"volume": 0.03, "a": 0.01, "b": -0.033, "c": 0.032}, "volume_above_measured_percent": 0.2, "vCPU_hours": 0.22, "longest_run": "Our DFT code, r²SCAN+D4 single point with band energies (28 atoms, 45 k-points, bands at 12 k-points): 40 s on 4 vCPUs (AMD EPYC)"}, {"method": "r²SCAN+rVV10", "program": "our DFT code", "values": {"volume": 12.07, "a": 4.637, "b": 8.389, "c": 8.688}, "minus_measured": {"volume": 0.0, "a": 0.011, "b": -0.061, "c": 0.042}, "volume_above_measured_percent": 0.0, "vCPU_hours": 0.24, "longest_run": "Our DFT code, r²SCAN+rVV10 single point (28 atoms, 45 k-points, spin-polarised): 14 s on 16 vCPUs (AMD EPYC)"}, {"method": "SCAN", "program": "VASP 6.6.1", "values": {"volume": 12.15, "a": 4.638, "b": 8.405, "c": 8.727}, "minus_measured": {"volume": 0.08, "a": 0.012, "b": -0.045, "c": 0.081}, "volume_above_measured_percent": 0.7}], "hybrid functionals": [{"method": "B3LYP", "program": "our DFT code", "values": {"volume": 12.63}, "minus_measured": {"volume": 0.56}, "volume_above_measured_percent": 4.7, "vCPU_hours": 1.7, "longest_run": "Our DFT code, B3LYP relaxation (28 atoms, 16 k-points, 8 steps): 4.8 min on 16 vCPUs (Intel Xeon)"}, {"method": "HSE06", "program": "our DFT code", "values": {"volume": 12.25, "a": 4.635, "b": 8.592, "c": 8.616}, "minus_measured": {"volume": 0.18, "a": 0.009, "b": 0.142, "c": -0.03}, "volume_above_measured_percent": 1.5, "vCPU_hours": 1.8, "longest_run": "Our DFT code, HSE06 relaxation (28 atoms, 16 k-points, 8 steps): 5.0 min on 16 vCPUs (Intel Xeon)", "notes_on_the_results": {"notes": ["Its relaxed structure has space group P4_12_12, to within 0.1 Å."]}}, {"method": "HSE06", "program": "VASP 6.6.1", "values": {"volume": 12.2}, "minus_measured": {"volume": 0.13}, "volume_above_measured_percent": 1.0}, {"method": "HSE06+D3", "program": "our DFT code", "values": {"volume": 11.97, "a": 4.621, "b": 8.402, "c": 8.631}, "minus_measured": {"volume": -0.1, "a": -0.005, "b": -0.048, "c": -0.015}, "volume_above_measured_percent": -0.9, "vCPU_hours": 0.73, "longest_run": "Our DFT code, HSE06+D3 relaxation (28 atoms, 16 k-points, 6 steps): 51 s on 16 vCPUs (AMD EPYC)"}, {"method": "HSEsol", "program": "our DFT code", "values": {"volume": 11.97, "a": 4.605, "b": 8.434, "c": 8.627}, "minus_measured": {"volume": -0.1, "a": -0.021, "b": -0.016, "c": -0.019}, "volume_above_measured_percent": -0.8, "vCPU_hours": 4.9, "longest_run": "Our DFT code, HSEsol relaxation (28 atoms, 16 k-points, 6 steps): 16 min on 16 vCPUs (Intel Xeon)"}, {"method": "PBE0", "program": "our DFT code", "values": {"volume": 12.25, "a": 4.634, "b": 8.573, "c": 8.63}, "minus_measured": {"volume": 0.18, "a": 0.008, "b": 0.123, "c": -0.016}, "volume_above_measured_percent": 1.5, "vCPU_hours": 1.8, "longest_run": "Our DFT code, PBE0 relaxation (28 atoms, 16 k-points, 7 steps): 4.3 min on 16 vCPUs (Intel Xeon)"}, {"method": "r²SCAN0", "program": "our DFT code", "values": {"volume": 11.95, "a": 4.607, "b": 8.42, "c": 8.627}, "minus_measured": {"volume": -0.12, "a": -0.019, "b": -0.03, "c": -0.019}, "volume_above_measured_percent": -1.0, "vCPU_hours": 0.67, "longest_run": "Our DFT code, r²SCAN0 relaxation (28 atoms, 16 k-points, 6 steps): 52 s on 16 vCPUs (AMD EPYC)"}, {"method": "r²SCANh", "program": "our DFT code", "values": {"volume": 12.11, "a": 4.628, "b": 8.45, "c": 8.667}, "minus_measured": {"volume": 0.04, "a": 0.002, "b": 0.0, "c": 0.021}, "volume_above_measured_percent": 0.3, "vCPU_hours": 0.76, "longest_run": "Our DFT code, r²SCANh relaxation (28 atoms, 16 k-points, 6 steps): 47 s on 16 vCPUs (AMD EPYC)"}]}, "without_a_value": [{"methods": ["r²SCAN in ABINIT"], "why": "It gave no result. The electrons did not reach self-consistency."}, {"methods": ["r²SCAN-L in VASP"], "why": "Our set-up doesn't run it."}, {"methods": ["OFR2 in VASP"], "why": "Our set-up doesn't run it."}], "notes_on_the_results": {"notes_on_several_methods": [{"methods": ["AM05", "BLYP", "PBE", "PBEsol in our DFT code", "revPBE", "RPBE", "B3LYP", "HSE06 in VASP 6.6.1"], "note": "Its relaxed structure has space group P4_12_12."}]}}